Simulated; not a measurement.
{"formula": "RhGa", "space_group": "Pm-3m", "property": "formation and cohesive energy", "units": {"formation energy": "eV per atom", "cohesive energy": "eV per atom"}, "notes": ["A measured enthalpy of formation is usually for about 298 K, and from the elements in their standard states. It includes zero-point motion and the heat that the compound and its elements take up from 0 K, which a calculated formation energy leaves out.", "The measured volume is a single paper's, mostly at room temperature, and other papers' can differ from it by 1 or 2%.", "The starting structure is a measured one from the Crystallography Open Database, with 2 atoms in the primitive cell.", "A method without structure_from relaxed the crystal itself. Its time sums all of its runs on this crystal, with any search of magnetic orders. A method with structure_from starts from that ground state, whose runs its time leaves out, and so does one with relaxed_again_from, which then relaxes the crystal by its own method. Runs on elements and free atoms, which many crystals share, are mostly left out too. Machines differ, so like runs' times can differ severalfold. K-points are counted before symmetry."], "measured": [{"quantity": "enthalpy of formation", "value": -0.759, "conditions": "give or take 0.024, by direct synthesis calorimetry, taken here to be of the form with space group Pm-3m", "source": "Meschel and Kleppa, Journal of Alloys and Compounds, 2000"}, {"quantity": "cohesive energy", "value": 5.05, "conditions": "as an enthalpy, which we made from the first enthalpy of formation above and the elements' measured enthalpies of atomisation at 298 K", "source": "for the elements, Li, A Compendium of Geochemistry, 2000, Table I-2, mostly from the NBS tables of 1982; McBride et al., NASA Glenn Coefficients for Calculating Thermodynamic Properties of Individual Species, 2002", "remark": "Vibrations, and the free atoms' spin–orbit coupling, usually put such a value below the cohesive energy that is calculated without them, most of all with light or with heavy elements."}], "calculated": {"learned potentials": [{"method": "MACE-MPA-0 (a learned potential that was trained on PBE), at its own relaxed structure and not DFT's", "program": "UPET 0.3.1; MACE 0.3.16; ASE 3.30", "values": {"formation energy": -0.705}, "minus_measured": {"formation energy": 0.054}, "vCPU_hours": 0.2, "longest_run": "The learned potentials MACE-MPA-0, PET-MAD, PET-OMat and PET-OMATPES, relaxation in each (11 atoms): 27 s on 4 vCPUs (Intel Xeon)", "time_is_shared_with": ["PET-MAD", "PET-OMATPES", "PET-OMat"]}, {"method": "PET-MAD (a learned potential that was trained on r²SCAN), at its own relaxed structure and not DFT's", "program": "UPET 0.3.1; MACE 0.3.16; ASE 3.30", "values": {"formation energy": -0.744}, "minus_measured": {"formation energy": 0.015}, "vCPU_hours": 0.2, "longest_run": "The learned potentials MACE-MPA-0, PET-MAD, PET-OMat and PET-OMATPES, relaxation in each (11 atoms): 27 s on 4 vCPUs (Intel Xeon)", "time_is_shared_with": ["PET-OMATPES", "PET-OMat", "MACE-MPA-0"]}, {"method": "PET-OMat (a learned potential that was trained on PBE), at its own relaxed structure and not DFT's", "program": "UPET 0.3.1; MACE 0.3.16; ASE 3.30", "values": {"formation energy": -0.662}, "minus_measured": {"formation energy": 0.097}, "vCPU_hours": 0.2, "longest_run": "The learned potentials MACE-MPA-0, PET-MAD, PET-OMat and PET-OMATPES, relaxation in each (11 atoms): 27 s on 4 vCPUs (Intel Xeon)", "time_is_shared_with": ["PET-MAD", "PET-OMATPES", "MACE-MPA-0"]}, {"method": "PET-OMATPES (a learned potential that was trained on r²SCAN), at its own relaxed structure and not DFT's", "program": "UPET 0.3.1; MACE 0.3.16; ASE 3.30", "values": {"formation energy": -0.722}, "minus_measured": {"formation energy": 0.037}, "vCPU_hours": 0.2, "longest_run": "The learned potentials MACE-MPA-0, PET-MAD, PET-OMat and PET-OMATPES, relaxation in each (11 atoms): 27 s on 4 vCPUs (Intel Xeon)", "time_is_shared_with": ["PET-MAD", "PET-OMat", "MACE-MPA-0"]}], "the local density approximation": [{"method": "LDA", "program": "our DFT code", "notes": ["Its PAW files were made for PBE, and in tests two programs' LDA formation energies typically differed by 0.01 eV per atom, and by 0.02 in oxides."], "values": {"formation energy": -0.708}, "minus_measured": {"formation energy": 0.051}, "volume_above_measured_percent": -3.3, "vCPU_hours": 0.033, "longest_run": "Our DFT code, LDA relaxation (2 atoms, 3,456 k-points, 5 steps): 7 s on 4 vCPUs (Intel Xeon)"}], "GGAs": [{"method": "AM05", "program": "VASP 6.6.1", "values": {"formation energy": -0.725}, "minus_measured": {"formation energy": 0.034}, "volume_above_measured_percent": -1.2}, {"method": "BLYP", "program": "our DFT code", "values": {"formation energy": -0.507}, "minus_measured": {"formation energy": 0.252}, "volume_above_measured_percent": 9.5, "vCPU_hours": 0.037, "longest_run": "Our DFT code, BLYP relaxation (2 atoms, 6,750 k-points, 4 steps): 8 s on 4 vCPUs (Intel Xeon)"}, {"method": "PBE", "program": "VASP 6.6.1", "values": {"formation energy": -0.657}, "minus_measured": {"formation energy": 0.102}, "volume_above_measured_percent": 3.5}, {"method": "PBE", "program": "our DFT code", "values": {"formation energy": -0.664}, "minus_measured": {"formation energy": 0.095}, "volume_above_measured_percent": 3.3, "vCPU_hours": 0.043, "longest_run": "Our DFT code, PBE relaxation (2 atoms, 8,788 k-points, 4 steps): 9 s on 4 vCPUs (Intel Xeon)"}, {"method": "PBEsol", "program": "our DFT code", "values": {"formation energy": -0.709}, "minus_measured": {"formation energy": 0.05}, "volume_above_measured_percent": -0.9, "vCPU_hours": 0.032, "longest_run": "Our DFT code, PBEsol relaxation (2 atoms, 3,456 k-points, 5 steps): 5 s on 4 vCPUs (AMD EPYC)"}, {"method": "PBEsol", "program": "VASP 6.6.1", "values": {"formation energy": -0.701}, "minus_measured": {"formation energy": 0.058}, "volume_above_measured_percent": -0.7}, {"method": "revPBE", "program": "our DFT code", "values": {"formation energy": -0.654}, "minus_measured": {"formation energy": 0.105}, "volume_above_measured_percent": 4.9, "vCPU_hours": 0.041, "longest_run": "Our DFT code, revPBE relaxation (2 atoms, 8,788 k-points, 4 steps): 9 s on 4 vCPUs (Intel Xeon)"}, {"method": "RPBE", "program": "our DFT code", "values": {"formation energy": -0.65}, "minus_measured": {"formation energy": 0.109}, "volume_above_measured_percent": 5.6, "vCPU_hours": 0.04, "longest_run": "Our DFT code, RPBE relaxation (2 atoms, 6,750 k-points, 5 steps): 8 s on 4 vCPUs (AMD EPYC)"}], "GGAs with dispersion forces": [{"method": "BEEF-vdW", "program": "VASP 6.6.1", "values": {"formation energy": -0.655}, "minus_measured": {"formation energy": 0.104}, "volume_above_measured_percent": 5.1}, {"method": "optB86b-vdW", "program": "VASP 6.6.1", "values": {"formation energy": -0.656}, "minus_measured": {"formation energy": 0.103}, "volume_above_measured_percent": 1.5}, {"method": "optB88-vdW", "program": "VASP 6.6.1", "values": {"formation energy": -0.605}, "minus_measured": {"formation energy": 0.154}, "volume_above_measured_percent": 3.6}, {"method": "PBE+D3", "program": "our DFT code", "values": {"formation energy": -0.724}, "minus_measured": {"formation energy": 0.035}, "volume_above_measured_percent": -0.1, "vCPU_hours": 0.037, "longest_run": "Our DFT code, PBE+D3 relaxation (2 atoms, 8,788 k-points, 4 steps): 7 s on 4 vCPUs (AMD EPYC)"}, {"method": "rev-vdW-DF2", "program": "VASP 6.6.1", "values": {"formation energy": -0.639}, "minus_measured": {"formation energy": 0.12}, "volume_above_measured_percent": 1.9}, {"method": "revPBE+D3", "program": "our DFT code", "values": {"formation energy": -0.766}, "minus_measured": {"formation energy": -0.007}, "volume_above_measured_percent": -1.6, "vCPU_hours": 0.041, "longest_run": "Our DFT code, revPBE+D3 relaxation (2 atoms, 8,788 k-points, 4 steps): 9 s on 4 vCPUs (Intel Xeon)"}, {"method": "rVV10", "program": "VASP 6.6.1", "values": {"formation energy": -0.593}, "minus_measured": {"formation energy": 0.166}, "volume_above_measured_percent": 6.0}, {"method": "vdW-DF-cx", "program": "VASP 6.6.1", "values": {"formation energy": -0.68}, "minus_measured": {"formation energy": 0.079}, "volume_above_measured_percent": 0.0}, {"method": "vdW-DF2", "program": "VASP 6.6.1", "values": {"formation energy": -0.436}, "minus_measured": {"formation energy": 0.323}, "volume_above_measured_percent": 13.8}, {"method": "vdW-DF3-opt2", "program": "VASP 6.6.1", "values": {"formation energy": -0.641}, "minus_measured": {"formation energy": 0.118}, "volume_above_measured_percent": 1.5}, {"method": "BEEF-vdW, with its ensemble's spread", "program": "VASP 6.6.1", "relaxed_again_from": "r²SCAN", "uncertainty_of_the_calculation": {"formation energy": 0.13}, "values": {"formation energy": -0.655}, "minus_measured": {"formation energy": 0.104}}], "meta-GGAs": [{"method": "LAK", "program": "VASP 6.6.1", "values": {"formation energy": -0.701}, "minus_measured": {"formation energy": 0.058}, "volume_above_measured_percent": 4.3}, {"method": "MS2", "program": "VASP 6.6.1", "values": {"formation energy": -0.734}, "minus_measured": {"formation energy": 0.025}, "volume_above_measured_percent": -0.8}, {"method": "OFR2", "program": "VASP 6.6.1", "notes": ["In our tests this functional took one or more elements, which it isn't run on, to energies that seem too low by over 0.1 eV per atom. A compound could do the same."], "values": {"formation energy": -0.661}, "minus_measured": {"formation energy": 0.098}, "volume_above_measured_percent": -0.7}, {"method": "revTPSS", "program": "VASP 6.6.1", "notes": ["In our tests this functional took one or more elements, which it isn't run on, to energies that seem too low by over 0.1 eV per atom. A compound could do the same."], "values": {"formation energy": -0.771}, "minus_measured": {"formation energy": -0.012}, "volume_above_measured_percent": -0.9}, {"method": "r²SCAN", "program": "our DFT code", "values": {"formation energy": -0.728, "cohesive energy": 4.87}, "minus_measured": {"formation energy": 0.031, "cohesive energy": -0.18}, "volume_above_measured_percent": 0.0, "vCPU_hours": 0.041, "longest_run": "Our DFT code, r²SCAN relaxation (2 atoms, 8,788 k-points, 4 steps): 8 s on 4 vCPUs (AMD EPYC 9R45)"}, {"method": "r²SCAN", "program": "VASP 6.6.1", "values": {"formation energy": -0.72, "cohesive energy": 4.85}, "minus_measured": {"formation energy": 0.039, "cohesive energy": -0.2}, "volume_above_measured_percent": 0.1}, {"method": "r²SCAN", "program": "ABINIT 10.8.3", "values": {"formation energy": -0.722}, "minus_measured": {"formation energy": 0.037}, "volume_above_measured_percent": 0.3}, {"method": "r²SCAN+D3", "program": "our DFT code", "values": {"formation energy": -0.757}, "minus_measured": {"formation energy": 0.002}, "volume_above_measured_percent": -1.4, "vCPU_hours": 0.042, "longest_run": "Our DFT code, r²SCAN+D3 relaxation (2 atoms, 3,456 k-points, 5 steps): 7 s on 4 vCPUs (Intel Xeon)"}, {"method": "r²SCAN+D4", "program": "our DFT code", "values": {"formation energy": -0.754}, "minus_measured": {"formation energy": 0.005}, "volume_above_measured_percent": -1.1, "vCPU_hours": 0.037, "longest_run": "Our DFT code, r²SCAN+D4 single point with band energies (2 atoms, 1,458 k-points, bands at 288 k-points): 6 s on 4 vCPUs (Intel Xeon)"}, {"method": "r²SCAN+rVV10", "program": "our DFT code", "values": {"formation energy": -0.742, "cohesive energy": 5.17}, "minus_measured": {"formation energy": 0.017, "cohesive energy": 0.12}, "volume_above_measured_percent": -1.0, "vCPU_hours": 0.043, "longest_run": "Our DFT code, r²SCAN+rVV10 relaxation (2 atoms, 8,788 k-points, 4 steps): 9 s on 4 vCPUs (AMD EPYC)"}, {"method": "r²SCAN-L", "program": "VASP 6.6.1", "notes": ["In our tests this functional took one or more elements, which it isn't run on, to energies that seem too low by over 0.1 eV per atom. A compound could do the same."], "values": {"formation energy": -0.645}, "minus_measured": {"formation energy": 0.114}, "volume_above_measured_percent": 2.2}, {"method": "SCAN", "program": "VASP 6.6.1", "values": {"formation energy": -0.708}, "minus_measured": {"formation energy": 0.051}, "volume_above_measured_percent": -1.4}], "hybrid functionals": [{"method": "B3LYP", "program": "our DFT code", "values": {"formation energy": -0.778}, "minus_measured": {"formation energy": -0.019}, "volume_above_measured_percent": 4.6, "vCPU_hours": 1.2, "longest_run": "Our DFT code, B3LYP relaxation (2 atoms, 1,458 k-points, 5 steps): 1.7 min on 16 vCPUs (AMD EPYC)"}, {"method": "HSE06", "program": "our DFT code", "values": {"formation energy": -0.931}, "minus_measured": {"formation energy": -0.172}, "volume_above_measured_percent": -0.4, "vCPU_hours": 1.2, "longest_run": "Our DFT code, HSE06 relaxation (2 atoms, 1,458 k-points, 4 steps): 97 s on 16 vCPUs (AMD EPYC)"}, {"method": "HSE06", "program": "VASP 6.6.1", "values": {"formation energy": -0.896}, "minus_measured": {"formation energy": -0.137}, "volume_above_measured_percent": -0.4, "notes_on_the_results": {"notes": ["Its formation energy is from fcc Rh (space group Fm-3m, ferromagnetic in the lowest state that our search found in HSE06, unlike the real metal) and α-Ga (space group Cmce)."]}}, {"method": "HSE06+D3", "program": "our DFT code", "values": {"formation energy": -1.016}, "minus_measured": {"formation energy": -0.257}, "volume_above_measured_percent": -4.3, "vCPU_hours": 0.76, "longest_run": "Our DFT code, HSE06+D3 relaxation (2 atoms, 1,458 k-points, 5 steps): 65 s on 16 vCPUs (AMD EPYC)"}, {"method": "HSEsol", "program": "our DFT code", "values": {"formation energy": -0.953}, "minus_measured": {"formation energy": -0.194}, "volume_above_measured_percent": -2.9, "vCPU_hours": 0.95, "longest_run": "Our DFT code, HSEsol relaxation (2 atoms, 1,458 k-points, 5 steps): 1.8 min on 16 vCPUs (AMD EPYC)"}, {"method": "PBE0", "program": "our DFT code", "values": {"formation energy": -0.976}, "minus_measured": {"formation energy": -0.217}, "volume_above_measured_percent": -0.4, "vCPU_hours": 1.6, "longest_run": "Our DFT code, PBE0 single point (2 atoms, 1,458 k-points, spin-polarised): 2.0 min on 16 vCPUs (Intel Xeon)"}, {"method": "r²SCAN0", "program": "our DFT code", "values": {"formation energy": -1.017}, "minus_measured": {"formation energy": -0.258}, "volume_above_measured_percent": -2.4, "vCPU_hours": 1.3, "longest_run": "Our DFT code, r²SCAN0 relaxation (2 atoms, 1,458 k-points, 5 steps): 2.4 min on 16 vCPUs (AMD EPYC)"}, {"method": "r²SCANh", "program": "our DFT code", "values": {"formation energy": -0.846}, "minus_measured": {"formation energy": -0.087}, "volume_above_measured_percent": -1.0, "vCPU_hours": 0.82, "longest_run": "Our DFT code, r²SCANh relaxation (2 atoms, 1,458 k-points, 4 steps): 72 s on 16 vCPUs (AMD EPYC)"}], "the RPA": [{"method": "RPA", "program": "VASP 6.6.1", "structure_from": "r²SCAN", "uncertainty_of_the_calculation": {"formation energy": 0.03, "cohesive energy": 0.14}, "notes": ["The RPA's orbitals, r²SCAN's and not PBEsol's, were chosen here partly because they matched measured energies and volumes slightly better, in tests that may have included this crystal."], "values": {"formation energy": -0.74, "cohesive energy": 4.93}, "minus_measured": {"formation energy": 0.02, "cohesive energy": -0.12}}]}, "without_a_value": [{"methods": ["AFQMC on cohesion, on r²SCAN in our DFT code"], "why": "Our set-up doesn't run it: As it's set up here, AFQMC walks closed shells at one k-point, so it takes only an insulator without moments, and this crystal isn't one."}, {"methods": ["diffusion Monte Carlo on cohesion, on r²SCAN in our DFT code"], "why": "Our set-up doesn't run it: As it's set up here, diffusion Monte Carlo takes only an insulator without moments, and this crystal isn't one."}]}